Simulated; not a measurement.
{"formula": "Li2Pd3B", "space_group": "P4_332", "property": "cell", "units": {"volume": "Å³ per atom", "a": "Å"}, "notes": ["The measured volume is a single paper's, mostly at room temperature, and other papers' can differ from it by 1 or 2%.", "A calculated cell leaves out zero-point and thermal expansion, unless its method names them.", "The starting structure is a measured one from the Crystallography Open Database, with 24 atoms in the primitive cell.", "A method without structure_from relaxed the crystal itself. Its time sums all of its runs on this crystal, with any search of magnetic orders. A method with structure_from starts from that ground state, whose runs its time leaves out, and so does one with relaxed_again_from, which then relaxes the crystal by its own method. Runs on elements and free atoms, which many crystals share, are mostly left out too. Machines differ, so like runs' times can differ severalfold. K-points are counted before symmetry."], "measured": [{"quantity": "volume", "value": 12.83, "conditions": "at an unlisted temperature", "source": "Eibenstein and Jung, Journal of Solid State Chemistry, 1997; COD 1511224"}, {"quantity": "a", "value": 6.753, "conditions": "at an unlisted temperature", "source": "Eibenstein and Jung, Journal of Solid State Chemistry, 1997; COD 1511224"}], "calculated": {"the local density approximation": [{"method": "LDA", "program": "our DFT code", "values": {"volume": 12.31, "a": 6.661}, "minus_measured": {"volume": -0.52, "a": -0.092}, "volume_above_measured_percent": -4.0, "vCPU_hours": 0.16, "longest_run": "Our DFT code, LDA single point (24 atoms, 500 k-points): 31 s on 4 vCPUs (AMD EPYC)"}], "GGAs": [{"method": "AM05", "program": "VASP 6.6.1", "values": {"volume": 12.69, "a": 6.728}, "minus_measured": {"volume": -0.14, "a": -0.025}, "volume_above_measured_percent": -1.1}, {"method": "BLYP", "program": "our DFT code", "values": {"volume": 13.82, "a": 6.922}, "minus_measured": {"volume": 0.99, "a": 0.169}, "volume_above_measured_percent": 7.7, "vCPU_hours": 0.69, "longest_run": "Our DFT code, BLYP single point (48 atoms, 54 k-points, spin-polarised, light settings): 40 s on 16 vCPUs (AMD EPYC)"}, {"method": "PBE", "program": "our DFT code", "values": {"volume": 13.21, "a": 6.818}, "minus_measured": {"volume": 0.38, "a": 0.065}, "volume_above_measured_percent": 2.9, "vCPU_hours": 0.19, "longest_run": "Our DFT code, PBE single point (24 atoms, 250 k-points): 32 s on 4 vCPUs (Intel Xeon)"}, {"method": "PBEsol", "program": "our DFT code", "values": {"volume": 12.7, "a": 6.73}, "minus_measured": {"volume": -0.13, "a": -0.023}, "volume_above_measured_percent": -1.0, "vCPU_hours": 0.19, "longest_run": "Our DFT code, PBEsol single point (24 atoms, 500 k-points): 40 s on 4 vCPUs (Intel Xeon)"}, {"method": "revPBE", "program": "our DFT code", "values": {"volume": 13.48, "a": 6.865}, "minus_measured": {"volume": 0.65, "a": 0.112}, "volume_above_measured_percent": 5.1, "vCPU_hours": 0.19, "longest_run": "Our DFT code, revPBE single point (24 atoms, 7×7×7 k-mesh): 24 s on 4 vCPUs (AMD EPYC)"}, {"method": "RPBE", "program": "our DFT code", "values": {"volume": 13.56, "a": 6.879}, "minus_measured": {"volume": 0.73, "a": 0.126}, "volume_above_measured_percent": 5.7, "vCPU_hours": 0.21, "longest_run": "Our DFT code, RPBE single point (24 atoms, 7×7×7 k-mesh): 23 s on 4 vCPUs (AMD EPYC)"}], "GGAs with dispersion forces": [{"method": "BEEF-vdW", "program": "VASP 6.6.1", "values": {"volume": 13.49, "a": 6.867}, "minus_measured": {"volume": 0.66, "a": 0.114}, "volume_above_measured_percent": 5.1}, {"method": "optB86b-vdW", "program": "VASP 6.6.1", "values": {"volume": 12.98, "a": 6.778}, "minus_measured": {"volume": 0.15, "a": 0.025}, "volume_above_measured_percent": 1.1}, {"method": "optB88-vdW", "program": "VASP 6.6.1", "values": {"volume": 13.18, "a": 6.814}, "minus_measured": {"volume": 0.35, "a": 0.061}, "volume_above_measured_percent": 2.7}, {"method": "PBE+D3", "program": "our DFT code", "values": {"volume": 12.63, "a": 6.717}, "minus_measured": {"volume": -0.2, "a": -0.036}, "volume_above_measured_percent": -1.6, "vCPU_hours": 0.23, "longest_run": "Our DFT code, PBE+D3 single point (24 atoms, 500 k-points): 22 s on 4 vCPUs (AMD EPYC)"}, {"method": "rev-vdW-DF2", "program": "VASP 6.6.1", "values": {"volume": 13.0, "a": 6.783}, "minus_measured": {"volume": 0.17, "a": 0.03}, "volume_above_measured_percent": 1.3}, {"method": "revPBE+D3", "program": "our DFT code", "values": {"volume": 12.35, "a": 6.668}, "minus_measured": {"volume": -0.48, "a": -0.085}, "volume_above_measured_percent": -3.7, "vCPU_hours": 0.28, "longest_run": "Our DFT code, revPBE+D3 relaxation (24 atoms, 128 k-points, 5 steps): 29 s on 16 vCPUs (Intel Xeon)"}, {"method": "rVV10", "program": "VASP 6.6.1", "values": {"volume": 13.44, "a": 6.859}, "minus_measured": {"volume": 0.61, "a": 0.106}, "volume_above_measured_percent": 4.8}, {"method": "vdW-DF-cx", "program": "VASP 6.6.1", "values": {"volume": 12.87, "a": 6.76}, "minus_measured": {"volume": 0.04, "a": 0.007}, "volume_above_measured_percent": 0.3}, {"method": "vdW-DF2", "program": "VASP 6.6.1", "values": {"volume": 14.23, "a": 6.989}, "minus_measured": {"volume": 1.4, "a": 0.236}, "volume_above_measured_percent": 10.9}, {"method": "vdW-DF3-opt2", "program": "VASP 6.6.1", "values": {"volume": 12.94, "a": 6.772}, "minus_measured": {"volume": 0.11, "a": 0.019}, "volume_above_measured_percent": 0.9}], "meta-GGAs": [{"method": "LAK", "program": "VASP 6.6.1", "values": {"volume": 13.67, "a": 6.898}, "minus_measured": {"volume": 0.84, "a": 0.145}, "volume_above_measured_percent": 6.6}, {"method": "MS2", "program": "VASP 6.6.1", "values": {"volume": 12.76, "a": 6.741}, "minus_measured": {"volume": -0.07, "a": -0.012}, "volume_above_measured_percent": -0.5}, {"method": "r²SCAN", "program": "our DFT code", "values": {"volume": 12.94, "a": 6.772}, "minus_measured": {"volume": 0.11, "a": 0.019}, "volume_above_measured_percent": 0.8, "vCPU_hours": 0.74, "longest_run": "Our DFT code, r²SCAN single point (48 atoms, 54 k-points, spin-polarised, light settings): 45 s on 16 vCPUs (AMD EPYC)"}, {"method": "r²SCAN", "program": "VASP 6.6.1", "values": {"volume": 12.95, "a": 6.773}, "minus_measured": {"volume": 0.12, "a": 0.02}, "volume_above_measured_percent": 0.9}, {"method": "r²SCAN+D3", "program": "our DFT code", "values": {"volume": 12.68, "a": 6.726}, "minus_measured": {"volume": -0.15, "a": -0.027}, "volume_above_measured_percent": -1.2, "vCPU_hours": 0.78, "longest_run": "Our DFT code, r²SCAN+D3 single point (48 atoms, 54 k-points, spin-polarised, light settings): 38 s on 16 vCPUs (AMD EPYC)"}, {"method": "r²SCAN+D4", "program": "our DFT code", "values": {"volume": 12.81, "a": 6.749}, "minus_measured": {"volume": -0.02, "a": -0.004}, "volume_above_measured_percent": -0.2, "vCPU_hours": 1.2, "longest_run": "Our DFT code, r²SCAN+D4 single point (48 atoms, 54 k-points, spin-polarised, light settings): 2.2 min on 16 vCPUs (Intel Xeon)"}, {"method": "r²SCAN+rVV10", "program": "our DFT code", "values": {"volume": 12.81, "a": 6.749}, "minus_measured": {"volume": -0.02, "a": -0.004}, "volume_above_measured_percent": -0.2, "vCPU_hours": 0.91, "longest_run": "Our DFT code, r²SCAN+rVV10 single point (48 atoms, 54 k-points, spin-polarised, light settings): 47 s on 16 vCPUs (AMD EPYC)"}, {"method": "SCAN", "program": "VASP 6.6.1", "values": {"volume": 12.75, "a": 6.739}, "minus_measured": {"volume": -0.08, "a": -0.014}, "volume_above_measured_percent": -0.6}], "hybrid functionals": [{"method": "B3LYP", "program": "our DFT code", "values": {"volume": 13.47, "a": 6.863}, "minus_measured": {"volume": 0.64, "a": 0.11}, "volume_above_measured_percent": 5.0, "vCPU_hours": 7.8, "longest_run": "Our DFT code, B3LYP relaxation (24 atoms, 54 k-points, 5 steps): 8.2 min on 16 vCPUs (Intel Xeon)"}, {"method": "HSE06", "program": "our DFT code", "values": {"volume": 12.93, "a": 6.771}, "minus_measured": {"volume": 0.1, "a": 0.018}, "volume_above_measured_percent": 0.8, "vCPU_hours": 3.7, "longest_run": "Our DFT code, HSE06 relaxation (24 atoms, 54 k-points, 5 steps): 3.4 min on 16 vCPUs (AMD EPYC)"}, {"method": "HSE06+D3", "program": "our DFT code", "values": {"volume": 12.26, "a": 6.651}, "minus_measured": {"volume": -0.57, "a": -0.102}, "volume_above_measured_percent": -4.5, "vCPU_hours": 4.8, "longest_run": "Our DFT code, HSE06+D3 relaxation (24 atoms, 54 k-points, 5 steps): 4.0 min on 16 vCPUs (AMD EPYC)"}, {"method": "HSEsol", "program": "our DFT code", "values": {"volume": 12.62, "a": 6.715}, "minus_measured": {"volume": -0.21, "a": -0.038}, "volume_above_measured_percent": -1.7, "vCPU_hours": 4.5, "longest_run": "Our DFT code, HSEsol relaxation (24 atoms, 54 k-points, 5 steps): 5.2 min on 16 vCPUs (AMD EPYC)"}, {"method": "PBE0", "program": "our DFT code", "values": {"volume": 12.95, "a": 6.774}, "minus_measured": {"volume": 0.12, "a": 0.021}, "volume_above_measured_percent": 0.9, "vCPU_hours": 5.6, "longest_run": "Our DFT code, PBE0 relaxation (24 atoms, 54 k-points, 5 steps): 4.5 min on 16 vCPUs (AMD EPYC)"}, {"method": "r²SCAN0", "program": "our DFT code", "values": {"volume": 12.79, "a": 6.745}, "minus_measured": {"volume": -0.04, "a": -0.008}, "volume_above_measured_percent": -0.4, "vCPU_hours": 5.3, "longest_run": "Our DFT code, r²SCAN0 relaxation (24 atoms, 54 k-points, 4 steps): 4.1 min on 16 vCPUs (AMD EPYC)"}, {"method": "r²SCANh", "program": "our DFT code", "values": {"volume": 12.87, "a": 6.759}, "minus_measured": {"volume": 0.04, "a": 0.006}, "volume_above_measured_percent": 0.3, "vCPU_hours": 3.8, "longest_run": "Our DFT code, r²SCANh relaxation (24 atoms, 54 k-points, 3 steps): 2.5 min on 16 vCPUs (AMD EPYC)"}]}, "without_a_value": [{"methods": ["revTPSS in VASP"], "why": "Our set-up doesn't run it."}, {"methods": ["OFR2 in VASP"], "why": "Our set-up doesn't run it."}]}